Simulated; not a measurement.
{"formula": "YbS", "space_group": "Fm-3m", "property": "valence of the f ion", "units": {}, "notes": ["The starting structure is a measured one from the Crystallography Open Database, with 2 atoms in the primitive cell.", "A method without structure_from relaxed the crystal itself. Its time sums all of its runs on this crystal, with any search of magnetic orders. A method with structure_from starts from that ground state, whose runs its time leaves out, and so does one with relaxed_again_from, which then relaxes the crystal by its own method. Runs on elements and free atoms, which many crystals share, are mostly left out too. Machines differ, so like runs' times can differ severalfold. K-points are counted before symmetry."], "measured": [{"quantity": "valence of the f ion", "value": 2.01, "conditions": "including a tiny signal from the oxidised surface, by hard x-ray photoemission, on a single crystal", "source": "Matsunami et al., arXiv:0809.4534, 2008"}], "calculated": {"DMFT and its relatives": [{"method": "Hubbard-I limit", "program": "Elk 10.2.4; Quantum ESPRESSO 7.5 for the free ion's tabulated level and orbital", "structure_from": "r²SCAN", "calculation": "the Hubbard-I limit", "values": {"valence of the f ion": 2.0}, "minus_measured": {"valence of the f ion": -0.01}, "vCPU_hours": 0.042, "longest_run": "Elk, PBEsol all-electron ground state with f electrons in the core (2 atoms): 21 s on 4 vCPUs (AMD EPYC)"}]}}